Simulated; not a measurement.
{"formula": "BaFe2Se3", "space_group": "Pnma", "property": "magnetic order and moments", "units": {"spin moment of Fe": "μB"}, "notes": ["A real order can be non-collinear, or repeat over a longer distance than any of the few arrangements that are calculated.", "An ordered moment that is measured by neutrons includes the orbital part, and in an antiferromagnet is lowered by zero-point fluctuations of the spins, while a calculated one is the spin within a sphere.", "An atom's calculated moment is the spin within a sphere whose radius is about 0.4 of its shortest bond. That isn't what is measured: in an ionic crystal it leaves out part of the ion's spin, a tenth in one test. So no difference from a measured moment is worked out.", "A calculated order is given here only by its sort, so an antiferromagnetic one may have another pattern than the measured one.", "A hybrid's magnetic order is among a few collinear orders from r²SCAN's search.", "A ground state's spin moment of Fe is of the spin within an atomic sphere.", "A ground state's magnetic order is among collinear orders.", "The starting structure is a measured one from the Crystallography Open Database, with 24 atoms in the primitive cell.", "The ground states with a U are in PBE+U (U = 3.5 eV on Fe).", "Each ground state has the lowest of a few collinear magnetic orders, which needn't be the real crystal's.", "A method without structure_from relaxed the crystal itself. Its time sums all of its runs on this crystal, with any search of magnetic orders. A method with structure_from starts from that ground state, whose runs its time leaves out, and so does one with relaxed_again_from, which then relaxes the crystal by its own method. Runs on elements and free atoms, which many crystals share, are mostly left out too. Machines differ, so like runs' times can differ severalfold. K-points are counted before symmetry."], "notes_on_several_methods": [{"methods": ["LDA", "AM05", "PBEsol", "optB86b-vdW", "optB88-vdW", "rev-vdW-DF2", "rVV10", "vdW-DF-cx", "vdW-DF3-opt2"], "note": "The ground state's runs didn't search the filling of the open d or f shell, so a state of lower energy, perhaps with a gap, may have been missed."}], "measured": [{"quantity": "magnetic order", "value": "antiferromagnetic", "conditions": "with ferromagnetic blocks of four Fe atoms, at 5 K, by neutron diffraction, on a powder", "source": "Nambu et al., arXiv:1202.5371, 2012"}, {"quantity": "ordered moment of Fe", "value": 2.75, "conditions": "at 5 K, by neutron diffraction, on a powder", "source": "Nambu et al., arXiv:1202.5371, 2012"}], "calculated": {"the local density approximation": [{"method": "LDA", "program": "our DFT code", "values": {"magnetic order": "antiferromagnetic", "spin moment of Fe": 1.08}, "vCPU_hours": 64, "longest_run": "Our DFT code, LDA single point, with its SCF unconverged (24 atoms, 72 k-points, spin-polarised, light settings): 17 min on 16 vCPUs (Intel Xeon)", "notes_on_the_results": {"notes": ["Its relaxed structure has space group Cmcm."]}}], "GGAs": [{"method": "AM05", "program": "VASP 6.6.1", "values": {"magnetic order": "antiferromagnetic", "spin moment of Fe": 2.06}}, {"method": "BLYP", "program": "our DFT code", "values": {"magnetic order": "antiferromagnetic", "spin moment of Fe": 2.93}, "vCPU_hours": 13, "longest_run": "Our DFT code, BLYP single point with band energies (48 atoms, 36 k-points, bands at 46 k-points, spin-polarised): 3.8 min on 16 vCPUs (AMD EPYC)"}, {"method": "PBE", "program": "our DFT code", "values": {"magnetic order": "antiferromagnetic", "spin moment of Fe": 2.85}, "vCPU_hours": 15, "longest_run": "Our DFT code, PBE relaxation (48 atoms, 40 k-points, spin-polarised, 12 steps): 4.9 min on 16 vCPUs (AMD EPYC)"}, {"method": "PBEsol", "program": "our DFT code", "values": {"magnetic order": "antiferromagnetic", "spin moment of Fe": 2.05}, "vCPU_hours": 10, "longest_run": "Our DFT code, PBEsol single point with band energies (48 atoms, 90 k-points, bands at 101 k-points, spin-polarised): 5.3 min on 16 vCPUs (Intel Xeon)"}, {"method": "revPBE", "program": "our DFT code", "values": {"magnetic order": "antiferromagnetic", "spin moment of Fe": 2.96}, "vCPU_hours": 14, "longest_run": "Our DFT code, revPBE relaxation (24 atoms, 72 k-points, spin-polarised, 9 steps): 3.9 min on 16 vCPUs (Intel Xeon)"}, {"method": "RPBE", "program": "our DFT code", "values": {"magnetic order": "antiferromagnetic", "spin moment of Fe": 2.99}, "vCPU_hours": 16, "longest_run": "Our DFT code, RPBE single point (24 atoms, 60 k-points, spin-polarised, light settings): 2.8 min on 16 vCPUs (Intel Xeon)"}], "GGAs with dispersion forces": [{"method": "BEEF-vdW", "program": "VASP 6.6.1", "values": {"magnetic order": "antiferromagnetic", "spin moment of Fe": 2.96}}, {"method": "optB86b-vdW", "program": "VASP 6.6.1", "values": {"magnetic order": "antiferromagnetic", "spin moment of Fe": 2.29}}, {"method": "optB88-vdW", "program": "VASP 6.6.1", "values": {"magnetic order": "antiferromagnetic", "spin moment of Fe": 2.37}}, {"method": "PBE+D3", "program": "our DFT code", "values": {"magnetic order": "antiferromagnetic", "spin moment of Fe": 2.75}, "vCPU_hours": 13, "longest_run": "Our DFT code, PBE+D3 single point (48 atoms, 32 k-points, spin-polarised, light settings): 4.0 min on 16 vCPUs (Intel Xeon)"}, {"method": "rev-vdW-DF2", "program": "VASP 6.6.1", "values": {"magnetic order": "antiferromagnetic", "spin moment of Fe": 2.27}}, {"method": "revPBE+D3", "program": "our DFT code", "values": {"magnetic order": "antiferromagnetic", "spin moment of Fe": 2.79}, "vCPU_hours": 16, "longest_run": "Our DFT code, revPBE+D3 relaxation (24 atoms, 72 k-points, spin-polarised, 9 steps): 14 min on 16 vCPUs (Intel Xeon)", "notes_on_the_results": {"notes": ["Its relaxed structure has space group Pmn2_1, to within 0.1 Å."]}}, {"method": "rVV10", "program": "VASP 6.6.1", "values": {"magnetic order": "antiferromagnetic", "spin moment of Fe": 2.37}}, {"method": "vdW-DF-cx", "program": "VASP 6.6.1", "values": {"magnetic order": "antiferromagnetic", "spin moment of Fe": 2.22}}, {"method": "vdW-DF2", "program": "VASP 6.6.1", "values": {"magnetic order": "antiferromagnetic", "spin moment of Fe": 2.94}}, {"method": "vdW-DF3-opt2", "program": "VASP 6.6.1", "values": {"magnetic order": "antiferromagnetic", "spin moment of Fe": 2.23}}], "meta-GGAs": [{"method": "LAK", "program": "VASP 6.6.1", "values": {"magnetic order": "antiferromagnetic", "spin moment of Fe": 3.35}}, {"method": "MS2", "program": "VASP 6.6.1", "qualified_as": {"magnetic order": "its energy against the other sort of order wasn't established"}, "values": {"magnetic order": "antiferromagnetic", "spin moment of Fe": 3.01}}, {"method": "r²SCAN", "program": "our DFT code", "values": {"magnetic order": "antiferromagnetic", "spin moment of Fe": 3.2}, "vCPU_hours": 19, "H100_GPU_hours": 0.01, "longest_run": "Our DFT code, r²SCAN single point (24 atoms, 60 k-points, spin-polarised, light settings): 10 min on 4 vCPUs (Intel Xeon Platinum 8375C)"}, {"method": "r²SCAN", "program": "VASP 6.6.1", "values": {"magnetic order": "antiferromagnetic", "spin moment of Fe": 3.2}}, {"method": "r²SCAN+D3", "program": "our DFT code", "values": {"magnetic order": "antiferromagnetic", "spin moment of Fe": 3.18}, "vCPU_hours": 22, "longest_run": "Our DFT code, r²SCAN+D3 single point (24 atoms, 60 k-points, spin-polarised, light settings): 8.8 min on 16 vCPUs (AMD EPYC)"}, {"method": "r²SCAN+D4", "program": "our DFT code", "values": {"magnetic order": "antiferromagnetic", "spin moment of Fe": 3.19}, "vCPU_hours": 20, "longest_run": "Our DFT code, r²SCAN+D4 single point (24 atoms, 60 k-points, spin-polarised, light settings): 7.3 min on 16 vCPUs (AMD EPYC)"}, {"method": "r²SCAN+rVV10", "program": "our DFT code", "values": {"magnetic order": "antiferromagnetic", "spin moment of Fe": 3.18}, "vCPU_hours": 19, "H100_GPU_hours": 0.01, "longest_run": "Our DFT code, r²SCAN+rVV10 single point, with its SCF unconverged (24 atoms, 60 k-points, spin-polarised, light settings): 30 min on 4 vCPUs (Intel Xeon 6975P-C)"}], "functionals with a Hubbard U": [{"method": "PBE+U", "program": "our DFT code", "caution": "Some of these results are doubtful; see the notes after them.", "values": {"magnetic order": "antiferromagnetic", "spin moment of Fe": 3.33}, "vCPU_hours": 117, "longest_run": "Our DFT code, PBE+U relaxation (24 atoms, 16 k-points, spin-polarised, 10 steps): 38 min on 16 vCPUs (AMD EPYC)", "notes_on_the_results": {"notes": ["Its relaxed structure has space group P2_1.", "The order that is lowest in the list ends 1.9 meV per Fe above this one. It seems to lack the change of structure that this one has. So that difference may be no coupling of the spins, and the pattern of the opposed spins is in doubt."]}}], "hybrid functionals": [{"method": "B3LYP", "program": "our DFT code", "qualified_as": {"magnetic order": "its energy against the other sort of order wasn't established"}, "values": {"magnetic order": "antiferromagnetic", "spin moment of Fe": 3.36}, "vCPU_hours": 85, "H100_GPU_hours": 0.012, "longest_run": "Our DFT code, B3LYP single point (48 atoms, 3 k-points, spin-polarised): 74 min on 32 vCPUs (Intel Xeon)"}, {"method": "HSE06", "program": "our DFT code", "values": {"magnetic order": "antiferromagnetic", "spin moment of Fe": 3.42}, "vCPU_hours": 227, "H100_GPU_hours": 0.014, "longest_run": "Our DFT code, HSE06 relaxation (48 atoms, 3 k-points, spin-polarised, 14 steps): 5.5 h on 32 vCPUs (AMD EPYC)"}, {"method": "HSE06+D3", "program": "our DFT code", "values": {"magnetic order": "antiferromagnetic", "spin moment of Fe": 3.38}, "vCPU_hours": 101, "H100_GPU_hours": 0.0083, "longest_run": "Our DFT code, HSE06+D3 relaxation (24 atoms, 6 k-points, spin-polarised, 11 steps): 2.2 h on 16 vCPUs (AMD EPYC)"}, {"method": "HSEsol", "program": "our DFT code", "qualified_as": {"magnetic order": "its energy against the other sort of order wasn't established"}, "values": {"magnetic order": "antiferromagnetic", "spin moment of Fe": 3.36}, "vCPU_hours": 434, "H100_GPU_hours": 0.012, "longest_run": "Our DFT code, HSEsol relaxation, unfinished (48 atoms, 3 k-points, spin-polarised): 10 h on 32 vCPUs (Intel Xeon)"}, {"method": "PBE0", "program": "our DFT code", "values": {"magnetic order": "antiferromagnetic", "spin moment of Fe": 3.42}, "vCPU_hours": 256, "H100_GPU_hours": 0.012, "longest_run": "Our DFT code, PBE0 relaxation (48 atoms, 3 k-points, spin-polarised, 13 steps): 6.2 h on 32 vCPUs (AMD EPYC)"}, {"method": "r²SCANh", "program": "our DFT code", "values": {"magnetic order": "antiferromagnetic", "spin moment of Fe": 3.35}, "vCPU_hours": 61, "H100_GPU_hours": 0.012, "longest_run": "Our DFT code, r²SCANh single point (48 atoms, 3 k-points, spin-polarised): 32 min on 32 vCPUs (Intel Xeon)"}]}, "without_a_value": [{"methods": ["SCAN in VASP"], "why": "Our set-up doesn't run it."}, {"methods": ["revTPSS in VASP"], "why": "It gave no result. It was stopped before it finished."}, {"methods": ["OFR2 in VASP"], "why": "Our set-up doesn't run it."}], "notes_on_the_results": {"notes_on_several_methods": [{"methods": ["BLYP", "PBE", "revPBE", "RPBE", "PBE+D3", "LAK", "r²SCAN", "r²SCAN+D3", "r²SCAN+D4", "r²SCAN+rVV10", "B3LYP", "HSE06", "HSEsol", "PBE0", "r²SCANh"], "note": "Its relaxed structure has space group Pmc2_1."}]}}